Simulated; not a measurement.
{"formula": "NaSi3BO8", "space_group": "P-1", "property": "cell", "units": {"volume": "Å³ per atom", "a": "Å", "b": "Å", "c": "Å", "α": "degrees", "β": "degrees", "γ": "degrees"}, "notes": ["The measured volume is a single paper's, mostly at room temperature, and other papers' can differ from it by 1 or 2%.", "A calculated cell leaves out zero-point and thermal expansion, unless its method names them.", "The starting structure is a measured one from the Crystallography Open Database, with 26 atoms in the primitive cell.", "The measured cell has been carried to the calculated one's setting, which needn't be its paper's.", "A method without structure_from relaxed the crystal itself. Its time sums all of its runs on this crystal, with any search of magnetic orders. A method with structure_from starts from that ground state, whose runs its time leaves out, and so does one with relaxed_again_from, which then relaxes the crystal by its own method. Runs on elements and free atoms, which many crystals share, are mostly left out too. Machines differ, so like runs' times can differ severalfold. K-points are counted before symmetry."], "measured": [{"quantity": "volume", "value": 11.33, "conditions": "at an unlisted temperature", "source": "Fleet, American Mineralogist 77, 76, 1992; COD 9001401"}, {"quantity": "a", "value": 6.808, "conditions": "at an unlisted temperature", "source": "Fleet, American Mineralogist 77, 76, 1992; COD 9001401"}, {"quantity": "b", "value": 7.206, "conditions": "at an unlisted temperature", "source": "Fleet, American Mineralogist 77, 76, 1992; COD 9001401"}, {"quantity": "c", "value": 7.439, "conditions": "at an unlisted temperature", "source": "Fleet, American Mineralogist 77, 76, 1992; COD 9001401"}, {"quantity": "α", "value": 115.3, "conditions": "at an unlisted temperature", "source": "Fleet, American Mineralogist 77, 76, 1992; COD 9001401"}, {"quantity": "β", "value": 100.71, "conditions": "at an unlisted temperature", "source": "Fleet, American Mineralogist 77, 76, 1992; COD 9001401"}, {"quantity": "γ", "value": 106.94, "conditions": "at an unlisted temperature", "source": "Fleet, American Mineralogist 77, 76, 1992; COD 9001401"}], "calculated": {"the local density approximation": [{"method": "LDA", "program": "our DFT code", "values": {"volume": 10.97, "a": 6.766, "b": 7.112, "c": 7.379, "α": 115.58, "β": 100.5, "γ": 107.28}, "minus_measured": {"volume": -0.36, "a": -0.042, "b": -0.094, "c": -0.06, "α": 0.28, "β": -0.21, "γ": 0.34}, "volume_above_measured_percent": -3.2, "vCPU_hours": 0.35, "longest_run": "Our DFT code, LDA single point with band energies (26 atoms, 36 k-points, bands at 154 k-points): 30 s on 16 vCPUs (Intel Xeon)"}], "GGAs": [{"method": "AM05", "program": "VASP 6.6.1", "values": {"volume": 11.69, "a": 6.864, "b": 7.268, "c": 7.509, "α": 114.75, "β": 100.94, "γ": 106.9}, "minus_measured": {"volume": 0.36, "a": 0.056, "b": 0.062, "c": 0.07, "α": -0.55, "β": 0.23, "γ": -0.04}, "volume_above_measured_percent": 3.1}, {"method": "BLYP", "program": "our DFT code", "values": {"volume": 12.04, "a": 6.925, "b": 7.353, "c": 7.579, "α": 114.84, "β": 100.96, "γ": 106.8}, "minus_measured": {"volume": 0.71, "a": 0.117, "b": 0.147, "c": 0.14, "α": -0.46, "β": 0.25, "γ": -0.14}, "volume_above_measured_percent": 6.2, "vCPU_hours": 0.4, "longest_run": "Our DFT code, BLYP single point with band energies (26 atoms, 36 k-points, bands at 125 k-points): 29 s on 16 vCPUs (Intel Xeon)"}, {"method": "PBE", "program": "our DFT code", "values": {"volume": 11.82, "a": 6.891, "b": 7.296, "c": 7.54, "α": 114.87, "β": 100.93, "γ": 106.82}, "minus_measured": {"volume": 0.49, "a": 0.083, "b": 0.09, "c": 0.101, "α": -0.43, "β": 0.22, "γ": -0.12}, "volume_above_measured_percent": 4.3, "vCPU_hours": 0.3, "longest_run": "Our DFT code, PBE single point (26 atoms, 150 k-points): 23 s on 16 vCPUs (Intel Xeon)"}, {"method": "PBEsol", "program": "our DFT code", "values": {"volume": 11.47, "a": 6.839, "b": 7.218, "c": 7.473, "α": 115.06, "β": 100.79, "γ": 107.04}, "minus_measured": {"volume": 0.14, "a": 0.031, "b": 0.012, "c": 0.034, "α": -0.24, "β": 0.08, "γ": 0.1}, "volume_above_measured_percent": 1.2, "vCPU_hours": 0.39, "longest_run": "Our DFT code, PBEsol single point with band energies (26 atoms, 36 k-points, bands at 155 k-points): 37 s on 16 vCPUs (Intel Xeon)"}, {"method": "revPBE", "program": "our DFT code", "values": {"volume": 12.21, "a": 6.938, "b": 7.377, "c": 7.608, "α": 114.45, "β": 101.16, "γ": 106.55}, "minus_measured": {"volume": 0.88, "a": 0.13, "b": 0.171, "c": 0.169, "α": -0.85, "β": 0.45, "γ": -0.39}, "volume_above_measured_percent": 7.8, "vCPU_hours": 0.24, "longest_run": "Our DFT code, revPBE single point with band energies (26 atoms, 36 k-points, bands at 125 k-points): 17 s on 16 vCPUs (Intel Xeon)"}, {"method": "RPBE", "program": "our DFT code", "values": {"volume": 12.28, "a": 6.95, "b": 7.392, "c": 7.62, "α": 114.46, "β": 101.19, "γ": 106.46}, "minus_measured": {"volume": 0.95, "a": 0.142, "b": 0.186, "c": 0.181, "α": -0.84, "β": 0.48, "γ": -0.48}, "volume_above_measured_percent": 8.4, "vCPU_hours": 0.25, "longest_run": "Our DFT code, RPBE single point (26 atoms, 150 k-points): 13 s on 16 vCPUs (Intel Xeon)"}, {"method": "PBEsol, at 300 K with vibrations, on the crystal relaxed again in that", "program": "Our DFT code; the learned potential PET-OMAD; the learned potential PET-MAD; the learned potential PET-OMat", "relaxed_again_from": "r²SCAN", "calculation": "quasi-harmonic phonons", "notes": ["Learned potentials only chose its wavevectors and screened its stability."], "values": {"volume": 11.63}, "details": {"volume": "and 11.47 without them"}, "minus_measured": {"volume": 0.3}, "vCPU_hours": 9.2, "longest_run": "Our DFT code, PBEsol single point (52 atoms, 18 k-points): 51 s on 16 vCPUs (Intel Xeon)"}], "GGAs with dispersion forces": [{"method": "BEEF-vdW", "program": "VASP 6.6.1", "values": {"volume": 11.73, "a": 6.886, "b": 7.282, "c": 7.52, "α": 115.29, "β": 100.83, "γ": 106.62}, "minus_measured": {"volume": 0.4, "a": 0.078, "b": 0.076, "c": 0.081, "α": -0.01, "β": 0.12, "γ": -0.32}, "volume_above_measured_percent": 3.5}, {"method": "optB86b-vdW", "program": "VASP 6.6.1", "values": {"volume": 11.42, "a": 6.85, "b": 7.208, "c": 7.467, "α": 115.64, "β": 100.72, "γ": 106.78}, "minus_measured": {"volume": 0.09, "a": 0.042, "b": 0.002, "c": 0.028, "α": 0.34, "β": 0.01, "γ": -0.16}, "volume_above_measured_percent": 0.8}, {"method": "optB88-vdW", "program": "VASP 6.6.1", "values": {"volume": 11.42, "a": 6.848, "b": 7.21, "c": 7.474, "α": 115.65, "β": 100.66, "γ": 106.85}, "minus_measured": {"volume": 0.09, "a": 0.04, "b": 0.004, "c": 0.035, "α": 0.35, "β": -0.05, "γ": -0.09}, "volume_above_measured_percent": 0.8}, {"method": "PBE+D3", "program": "our DFT code", "values": {"volume": 11.43, "a": 6.843, "b": 7.212, "c": 7.467, "α": 115.52, "β": 100.68, "γ": 106.81}, "minus_measured": {"volume": 0.1, "a": 0.035, "b": 0.006, "c": 0.028, "α": 0.22, "β": -0.03, "γ": -0.13}, "volume_above_measured_percent": 0.9, "vCPU_hours": 0.28, "longest_run": "Our DFT code, PBE+D3 single point with band energies (26 atoms, 36 k-points, bands at 155 k-points): 18 s on 16 vCPUs (Intel Xeon)"}, {"method": "rev-vdW-DF2", "program": "VASP 6.6.1", "values": {"volume": 11.45, "a": 6.852, "b": 7.215, "c": 7.475, "α": 115.58, "β": 100.7, "γ": 106.83}, "minus_measured": {"volume": 0.12, "a": 0.044, "b": 0.009, "c": 0.036, "α": 0.28, "β": -0.01, "γ": -0.11}, "volume_above_measured_percent": 1.0}, {"method": "revPBE+D3", "program": "our DFT code", "values": {"volume": 11.41, "a": 6.843, "b": 7.207, "c": 7.461, "α": 115.68, "β": 100.62, "γ": 106.69}, "minus_measured": {"volume": 0.08, "a": 0.035, "b": 0.001, "c": 0.022, "α": 0.38, "β": -0.09, "γ": -0.25}, "volume_above_measured_percent": 0.7, "vCPU_hours": 0.27, "longest_run": "Our DFT code, revPBE+D3 single point (26 atoms, 36 k-points, spin-polarised): 17 s on 16 vCPUs (Intel Xeon)"}, {"method": "rVV10", "program": "VASP 6.6.1", "values": {"volume": 11.51, "a": 6.868, "b": 7.231, "c": 7.492, "α": 115.71, "β": 100.64, "γ": 106.85}, "minus_measured": {"volume": 0.18, "a": 0.06, "b": 0.025, "c": 0.053, "α": 0.41, "β": -0.07, "γ": -0.09}, "volume_above_measured_percent": 1.6}, {"method": "vdW-DF-cx", "program": "VASP 6.6.1", "values": {"volume": 11.49, "a": 6.85, "b": 7.216, "c": 7.483, "α": 115.39, "β": 100.8, "γ": 106.74}, "minus_measured": {"volume": 0.16, "a": 0.042, "b": 0.01, "c": 0.044, "α": 0.09, "β": 0.09, "γ": -0.2}, "volume_above_measured_percent": 1.4}, {"method": "vdW-DF2", "program": "VASP 6.6.1", "values": {"volume": 11.79, "a": 6.914, "b": 7.298, "c": 7.544, "α": 115.65, "β": 100.67, "γ": 106.83}, "minus_measured": {"volume": 0.46, "a": 0.106, "b": 0.092, "c": 0.105, "α": 0.35, "β": -0.04, "γ": -0.11}, "volume_above_measured_percent": 4.0}, {"method": "vdW-DF3-opt2", "program": "VASP 6.6.1", "values": {"volume": 11.37, "a": 6.838, "b": 7.195, "c": 7.463, "α": 115.65, "β": 100.64, "γ": 106.88}, "minus_measured": {"volume": 0.04, "a": 0.03, "b": -0.011, "c": 0.024, "α": 0.35, "β": -0.07, "γ": -0.06}, "volume_above_measured_percent": 0.3}], "meta-GGAs": [{"method": "LAK", "program": "VASP 6.6.1", "values": {"volume": 11.22, "a": 6.809, "b": 7.181, "c": 7.423, "α": 115.65, "β": 100.59, "γ": 107.04}, "minus_measured": {"volume": -0.11, "a": 0.001, "b": -0.025, "c": -0.016, "α": 0.35, "β": -0.12, "γ": 0.1}, "volume_above_measured_percent": -0.9}, {"method": "MS2", "program": "VASP 6.6.1", "values": {"volume": 11.3, "a": 6.81, "b": 7.179, "c": 7.437, "α": 115.17, "β": 100.76, "γ": 106.93}, "minus_measured": {"volume": -0.03, "a": 0.002, "b": -0.027, "c": -0.002, "α": -0.13, "β": 0.05, "γ": -0.01}, "volume_above_measured_percent": -0.3}, {"method": "revTPSS", "program": "VASP 6.6.1", "values": {"volume": 11.64, "a": 6.865, "b": 7.252, "c": 7.504, "α": 114.88, "β": 100.87, "γ": 106.97}, "minus_measured": {"volume": 0.31, "a": 0.057, "b": 0.046, "c": 0.065, "α": -0.42, "β": 0.16, "γ": 0.03}, "volume_above_measured_percent": 2.7}, {"method": "r²SCAN", "program": "our DFT code", "values": {"volume": 11.31, "a": 6.818, "b": 7.194, "c": 7.441, "α": 115.37, "β": 100.68, "γ": 107.03}, "minus_measured": {"volume": -0.02, "a": 0.01, "b": -0.012, "c": 0.002, "α": 0.07, "β": -0.03, "γ": 0.09}, "volume_above_measured_percent": -0.1, "vCPU_hours": 0.27, "longest_run": "Our DFT code, r²SCAN single point with band energies (26 atoms, 36 k-points, bands at 154 k-points): 18 s on 16 vCPUs (Intel Xeon)"}, {"method": "r²SCAN", "program": "VASP 6.6.1", "values": {"volume": 11.29, "a": 6.816, "b": 7.184, "c": 7.437, "α": 115.43, "β": 100.66, "γ": 107}, "minus_measured": {"volume": -0.04, "a": 0.008, "b": -0.022, "c": -0.002, "α": 0.13, "β": -0.05, "γ": 0.06}, "volume_above_measured_percent": -0.4}, {"method": "r²SCAN+D3", "program": "our DFT code", "values": {"volume": 11.15, "a": 6.797, "b": 7.154, "c": 7.41, "α": 115.68, "β": 100.58, "γ": 106.96}, "minus_measured": {"volume": -0.18, "a": -0.011, "b": -0.052, "c": -0.029, "α": 0.38, "β": -0.13, "γ": 0.02}, "volume_above_measured_percent": -1.6, "vCPU_hours": 0.28, "longest_run": "Our DFT code, r²SCAN+D3 single point with band energies (26 atoms, 36 k-points, bands at 29 k-points): 14 s on 16 vCPUs (Intel Xeon)"}, {"method": "r²SCAN+D4", "program": "our DFT code", "values": {"volume": 11.18, "a": 6.801, "b": 7.163, "c": 7.416, "α": 115.62, "β": 100.59, "γ": 106.98}, "minus_measured": {"volume": -0.15, "a": -0.007, "b": -0.043, "c": -0.023, "α": 0.32, "β": -0.12, "γ": 0.04}, "volume_above_measured_percent": -1.3, "vCPU_hours": 0.53, "longest_run": "Our DFT code, r²SCAN+D4 single point with band energies (26 atoms, 36 k-points, bands at 154 k-points): 69 s on 16 vCPUs (Intel Xeon)"}, {"method": "r²SCAN+rVV10", "program": "our DFT code", "values": {"volume": 11.14, "a": 6.797, "b": 7.152, "c": 7.411, "α": 115.71, "β": 100.58, "γ": 106.96}, "minus_measured": {"volume": -0.19, "a": -0.011, "b": -0.054, "c": -0.028, "α": 0.41, "β": -0.13, "γ": 0.02}, "volume_above_measured_percent": -1.7, "vCPU_hours": 0.33, "longest_run": "Our DFT code, r²SCAN+rVV10 single point (26 atoms, 150 k-points): 28 s on 16 vCPUs (Intel Xeon)"}, {"method": "SCAN", "program": "VASP 6.6.1", "values": {"volume": 11.21, "a": 6.805, "b": 7.168, "c": 7.418, "α": 115.46, "β": 100.65, "γ": 107.05}, "minus_measured": {"volume": -0.12, "a": -0.003, "b": -0.038, "c": -0.021, "α": 0.16, "β": -0.06, "γ": 0.11}, "volume_above_measured_percent": -1.1}, {"method": "r²SCAN, at 300 K with vibrations", "program": "Our DFT code; the learned potential PET-OMAD; the learned potential PET-MAD; the learned potential PET-OMat", "structure_from": "r²SCAN", "calculation": "quasi-harmonic phonons", "notes": ["Learned potentials only chose its wavevectors and screened its stability."], "values": {"volume": 11.47}, "details": {"volume": "and 11.31 without them"}, "minus_measured": {"volume": 0.14}, "vCPU_hours": 11, "longest_run": "Our DFT code, r²SCAN single point (52 atoms, 18 k-points): 69 s on 16 vCPUs (Intel Xeon)"}], "hybrid functionals": [{"method": "B3LYP", "program": "our DFT code", "values": {"volume": 11.65, "a": 6.858, "b": 7.277, "c": 7.502, "α": 115.01, "β": 100.82, "γ": 106.95}, "minus_measured": {"volume": 0.32, "a": 0.05, "b": 0.071, "c": 0.063, "α": -0.29, "β": 0.11, "γ": 0.01}, "volume_above_measured_percent": 2.8, "vCPU_hours": 0.76, "longest_run": "Our DFT code, B3LYP relaxation (26 atoms, 18 k-points, 6 steps): 55 s on 16 vCPUs (Intel Xeon)"}, {"method": "HSE06", "program": "our DFT code", "values": {"volume": 11.47, "a": 6.828, "b": 7.231, "c": 7.465, "α": 115.01, "β": 100.8, "γ": 106.96}, "minus_measured": {"volume": 0.14, "a": 0.02, "b": 0.025, "c": 0.026, "α": -0.29, "β": 0.09, "γ": 0.02}, "volume_above_measured_percent": 1.2, "vCPU_hours": 0.57, "longest_run": "Our DFT code, HSE06 relaxation (26 atoms, 18 k-points, 5 steps): 30 s on 16 vCPUs (Intel Xeon)"}, {"method": "HSE06+D3", "program": "our DFT code", "values": {"volume": 11.08, "a": 6.782, "b": 7.144, "c": 7.391, "α": 115.73, "β": 100.56, "γ": 106.89}, "minus_measured": {"volume": -0.25, "a": -0.026, "b": -0.062, "c": -0.048, "α": 0.43, "β": -0.15, "γ": -0.05}, "volume_above_measured_percent": -2.2, "vCPU_hours": 0.56, "longest_run": "Our DFT code, HSE06+D3 relaxation (26 atoms, 18 k-points, 5 steps): 30 s on 16 vCPUs (Intel Xeon)"}, {"method": "HSEsol", "program": "our DFT code", "values": {"volume": 11.22, "a": 6.79, "b": 7.174, "c": 7.417, "α": 115.19, "β": 100.7, "γ": 107.11}, "minus_measured": {"volume": -0.11, "a": -0.018, "b": -0.032, "c": -0.022, "α": -0.11, "β": -0.01, "γ": 0.17}, "volume_above_measured_percent": -1.0, "vCPU_hours": 2.2, "longest_run": "Our DFT code, HSEsol relaxation (26 atoms, 18 k-points, 6 steps): 5.8 min on 16 vCPUs (Intel Xeon)"}, {"method": "PBE0", "program": "our DFT code", "values": {"volume": 11.46, "a": 6.826, "b": 7.229, "c": 7.464, "α": 115, "β": 100.8, "γ": 106.98}, "minus_measured": {"volume": 0.13, "a": 0.018, "b": 0.023, "c": 0.025, "α": -0.3, "β": 0.09, "γ": 0.04}, "volume_above_measured_percent": 1.2, "vCPU_hours": 0.82, "longest_run": "Our DFT code, PBE0 single point with band energies (26 atoms, 3×3×3 k-mesh, bands at 1 k-point): 42 s on 16 vCPUs (Intel Xeon)"}, {"method": "r²SCAN0", "program": "our DFT code", "values": {"volume": 11.16, "a": 6.784, "b": 7.165, "c": 7.405, "α": 115.38, "β": 100.62, "γ": 107.09}, "minus_measured": {"volume": -0.17, "a": -0.024, "b": -0.041, "c": -0.034, "α": 0.08, "β": -0.09, "γ": 0.15}, "volume_above_measured_percent": -1.6, "vCPU_hours": 0.8, "longest_run": "Our DFT code, r²SCAN0 relaxation (26 atoms, 18 k-points, 5 steps): 65 s on 16 vCPUs (Intel Xeon)"}, {"method": "r²SCANh", "program": "our DFT code", "values": {"volume": 11.24, "a": 6.803, "b": 7.18, "c": 7.426, "α": 115.38, "β": 100.66, "γ": 107.05}, "minus_measured": {"volume": -0.09, "a": -0.005, "b": -0.026, "c": -0.013, "α": 0.08, "β": -0.05, "γ": 0.11}, "volume_above_measured_percent": -0.8, "vCPU_hours": 0.61, "longest_run": "Our DFT code, r²SCANh relaxation (26 atoms, 18 k-points, 5 steps): 45 s on 16 vCPUs (Intel Xeon)"}], "quantum Monte Carlo and coupled clusters": [{"method": "AFQMC", "program": "Our DFT code; VASP 6.6.1", "structure_from": "r²SCAN", "calculation": "AFQMC on the volume", "qualified_as": {"volume": "in a supercell of 26 atoms, carried to the infinite crystal by the RPA"}, "uncertainty_of_the_calculation": {"volume": 0.14}, "notes": ["Our DFT code calculated the energy by auxiliary-field quantum Monte Carlo (AFQMC) at 10.24, 11.31 and 12.50 Å³ per atom, in a supercell of 26 atoms at one k-point, with a basis made from PBEsol's orbitals. VASP carried it to the infinite crystal by the random-phase approximation (RPA) on Hartree–Fock orbitals. The cell's shape changes as it does under a slight pressure in r²SCAN. At each volume, r²SCAN relaxed the atoms."], "values": {"volume": 11.28}, "minus_measured": {"volume": -0.05}}]}, "without_a_value": [{"methods": ["OFR2 in VASP"], "why": "Our set-up doesn't run it."}]}